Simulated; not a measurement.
{"formula": "MnPtSn", "space_group": "F-43m", "property": "cell", "units": {"volume": "Å³ per atom", "a": "Å"}, "notes": ["The measured volume is a single paper's, mostly at room temperature, and other papers' can differ from it by 1 or 2%.", "A calculated cell leaves out zero-point and thermal expansion, unless its method names them.", "The starting structure is a measured one from the Crystallography Open Database, with 3 atoms in the primitive cell.", "Each ground state has the lowest of a few collinear magnetic orders, which needn't be the real crystal's.", "A method without structure_from relaxed the crystal itself. Its time sums all of its runs on this crystal, with any search of magnetic orders. A method with structure_from starts from that ground state, whose runs its time leaves out, and so does one with relaxed_again_from, which then relaxes the crystal by its own method. Runs on elements and free atoms, which many crystals share, are mostly left out too. Machines differ, so like runs' times can differ severalfold. K-points are counted before symmetry."], "measured": [{"quantity": "volume", "value": 20.47, "conditions": "at an unlisted temperature", "source": "Masumoto and Watanabe, Transactions of the Japan Institute of Metals, 1973; COD 1522488"}, {"quantity": "a", "value": 6.263, "conditions": "at an unlisted temperature", "source": "Masumoto and Watanabe, Transactions of the Japan Institute of Metals, 1973; COD 1522488"}], "calculated": {"learned potentials": [{"method": "MACE-MPA-0 (a learned potential that was trained on PBE), at its own relaxed structure and not DFT's", "program": "UPET 0.3.1; MACE 0.3.16; ASE 3.30", "calculation": "a look by learned potentials", "values": {"volume": 20.47}, "minus_measured": {"volume": 0.0}, "vCPU_hours": 0.63, "longest_run": "The learned potentials MACE-MPA-0, PET-MAD, PET-OMat and PET-OMATPES, relaxation in each (20 atoms): 50 s on 4 vCPUs (AMD EPYC)", "time_is_shared_with": ["PET-OMATPES", "PET-OMat"]}, {"method": "PET-OMat (a learned potential that was trained on PBE), at its own relaxed structure and not DFT's", "program": "UPET 0.3.1; MACE 0.3.16; ASE 3.30", "calculation": "a look by learned potentials", "values": {"volume": 19.96}, "minus_measured": {"volume": -0.51}, "vCPU_hours": 0.63, "longest_run": "The learned potentials MACE-MPA-0, PET-MAD, PET-OMat and PET-OMATPES, relaxation in each (20 atoms): 50 s on 4 vCPUs (AMD EPYC)", "time_is_shared_with": ["PET-OMATPES", "MACE-MPA-0"]}, {"method": "PET-OMATPES (a learned potential that was trained on r²SCAN), at its own relaxed structure and not DFT's", "program": "UPET 0.3.1; MACE 0.3.16; ASE 3.30", "calculation": "a look by learned potentials", "values": {"volume": 19.96}, "minus_measured": {"volume": -0.51}, "vCPU_hours": 0.63, "longest_run": "The learned potentials MACE-MPA-0, PET-MAD, PET-OMat and PET-OMATPES, relaxation in each (20 atoms): 50 s on 4 vCPUs (AMD EPYC)", "time_is_shared_with": ["PET-OMat", "MACE-MPA-0"]}], "the local density approximation": [{"method": "LDA", "program": "our DFT code", "values": {"volume": 18.41, "a": 6.045}, "minus_measured": {"volume": -2.06, "a": -0.218}, "volume_above_measured_percent": -10.1, "magnetic_order": "ferromagnetic", "vCPU_hours": 0.37, "longest_run": "Our DFT code, LDA single point (12 atoms, 432 k-points, spin-polarised): 37 s on 4 vCPUs (Intel Xeon)"}], "GGAs": [{"method": "AM05", "program": "VASP 6.6.1", "values": {"volume": 19.05, "a": 6.114}, "minus_measured": {"volume": -1.42, "a": -0.149}, "volume_above_measured_percent": -6.9, "magnetic_order": "ferromagnetic"}, {"method": "BLYP", "program": "our DFT code", "values": {"volume": 21.15, "a": 6.331}, "minus_measured": {"volume": 0.68, "a": 0.068}, "volume_above_measured_percent": 3.3, "magnetic_order": "ferromagnetic", "vCPU_hours": 0.43, "longest_run": "Our DFT code, BLYP relaxation (3 atoms, 15×15×15 k-mesh, spin-polarised, 4 steps): 35 s on 4 vCPUs (Intel Xeon)"}, {"method": "PBE", "program": "VASP 6.6.1", "values": {"volume": 20.01, "a": 6.216}, "minus_measured": {"volume": -0.46, "a": -0.047}, "volume_above_measured_percent": -2.2, "magnetic_order": "ferromagnetic"}, {"method": "PBE", "program": "our DFT code", "values": {"volume": 20.02, "a": 6.217}, "minus_measured": {"volume": -0.45, "a": -0.046}, "volume_above_measured_percent": -2.2, "magnetic_order": "ferromagnetic", "vCPU_hours": 0.36, "longest_run": "Our DFT code, PBE single point (12 atoms, 128 k-points, spin-polarised, light settings): 38 s on 4 vCPUs (Intel Xeon)"}, {"method": "PBEsol", "program": "our DFT code", "values": {"volume": 19.1, "a": 6.119}, "minus_measured": {"volume": -1.37, "a": -0.144}, "volume_above_measured_percent": -6.7, "magnetic_order": "ferromagnetic", "vCPU_hours": 0.25, "longest_run": "Our DFT code, PBEsol single point (12 atoms, 432 k-points, spin-polarised): 37 s on 4 vCPUs (Intel Xeon)"}, {"method": "PBEsol", "program": "VASP 6.6.1", "values": {"volume": 19.09, "a": 6.119}, "minus_measured": {"volume": -1.38, "a": -0.144}, "volume_above_measured_percent": -6.7, "magnetic_order": "ferromagnetic"}, {"method": "revPBE", "program": "our DFT code", "values": {"volume": 20.47, "a": 6.262}, "minus_measured": {"volume": 0.0, "a": -0.001}, "volume_above_measured_percent": 0.0, "magnetic_order": "ferromagnetic", "vCPU_hours": 0.34, "longest_run": "Our DFT code, revPBE relaxation (3 atoms, 15×15×15 k-mesh, spin-polarised, 4 steps): 33 s on 4 vCPUs (Intel Xeon)"}, {"method": "RPBE", "program": "our DFT code", "values": {"volume": 20.63, "a": 6.279}, "minus_measured": {"volume": 0.16, "a": 0.016}, "volume_above_measured_percent": 0.8, "magnetic_order": "ferromagnetic", "vCPU_hours": 1.4, "longest_run": "Our DFT code, RPBE relaxation (12 atoms, 169 k-points, spin-polarised, 5 steps): 2.0 min on 16 vCPUs (AMD EPYC)"}], "GGAs with dispersion forces": [{"method": "BEEF-vdW", "program": "VASP 6.6.1", "values": {"volume": 20.71, "a": 6.287}, "minus_measured": {"volume": 0.24, "a": 0.024}, "volume_above_measured_percent": 1.1, "magnetic_order": "ferromagnetic"}, {"method": "optB86b-vdW", "program": "VASP 6.6.1", "values": {"volume": 19.55, "a": 6.168}, "minus_measured": {"volume": -0.92, "a": -0.095}, "volume_above_measured_percent": -4.5, "magnetic_order": "ferromagnetic"}, {"method": "optB88-vdW", "program": "VASP 6.6.1", "values": {"volume": 19.94, "a": 6.208}, "minus_measured": {"volume": -0.53, "a": -0.055}, "volume_above_measured_percent": -2.6, "magnetic_order": "ferromagnetic"}, {"method": "PBE+D3", "program": "our DFT code", "values": {"volume": 19.37, "a": 6.148}, "minus_measured": {"volume": -1.1, "a": -0.115}, "volume_above_measured_percent": -5.4, "magnetic_order": "ferromagnetic", "vCPU_hours": 0.27, "longest_run": "Our DFT code, PBE+D3 single point (12 atoms, 432 k-points, spin-polarised): 57 s on 4 vCPUs (Intel Xeon)"}, {"method": "rev-vdW-DF2", "program": "VASP 6.6.1", "values": {"volume": 19.61, "a": 6.174}, "minus_measured": {"volume": -0.86, "a": -0.089}, "volume_above_measured_percent": -4.2, "magnetic_order": "ferromagnetic"}, {"method": "revPBE+D3", "program": "our DFT code", "values": {"volume": 19.19, "a": 6.13}, "minus_measured": {"volume": -1.28, "a": -0.133}, "volume_above_measured_percent": -6.2, "magnetic_order": "ferromagnetic", "vCPU_hours": 0.35, "longest_run": "Our DFT code, revPBE+D3 single point (12 atoms, 128 k-points, spin-polarised, light settings): 26 s on 4 vCPUs (Intel Xeon)"}, {"method": "rVV10", "program": "VASP 6.6.1", "values": {"volume": 20.46, "a": 6.261}, "minus_measured": {"volume": -0.01, "a": -0.002}, "volume_above_measured_percent": -0.1, "magnetic_order": "ferromagnetic"}, {"method": "vdW-DF-cx", "program": "VASP 6.6.1", "values": {"volume": 19.28, "a": 6.14}, "minus_measured": {"volume": -1.19, "a": -0.123}, "volume_above_measured_percent": -5.8, "magnetic_order": "ferromagnetic"}, {"method": "vdW-DF2", "program": "VASP 6.6.1", "values": {"volume": 22.01, "a": 6.416}, "minus_measured": {"volume": 1.54, "a": 0.153}, "volume_above_measured_percent": 7.5, "magnetic_order": "ferromagnetic"}, {"method": "vdW-DF3-opt2", "program": "VASP 6.6.1", "values": {"volume": 19.53, "a": 6.165}, "minus_measured": {"volume": -0.94, "a": -0.098}, "volume_above_measured_percent": -4.6, "magnetic_order": "ferromagnetic"}], "meta-GGAs": [{"method": "LAK", "program": "VASP 6.6.1", "values": {"volume": 21.0, "a": 6.316}, "minus_measured": {"volume": 0.53, "a": 0.053}, "volume_above_measured_percent": 2.6, "magnetic_order": "ferromagnetic"}, {"method": "MS2", "program": "VASP 6.6.1", "notes": ["In our tests on magnetic metals, MS2's runs in VASP on one structure settled in states up to 0.17 eV per atom apart."], "values": {"volume": 19.68, "a": 6.181}, "minus_measured": {"volume": -0.79, "a": -0.082}, "volume_above_measured_percent": -3.9, "magnetic_order": "ferromagnetic"}, {"method": "r²SCAN", "program": "our DFT code", "values": {"volume": 19.92, "a": 6.206}, "minus_measured": {"volume": -0.55, "a": -0.057}, "volume_above_measured_percent": -2.7, "magnetic_order": "ferromagnetic", "vCPU_hours": 0.61, "longest_run": "Our DFT code, r²SCAN single point (12 atoms, 1,024 k-points, spin-polarised): 37 s on 16 vCPUs (Intel Xeon)"}, {"method": "r²SCAN", "program": "VASP 6.6.1", "values": {"volume": 19.98, "a": 6.212}, "minus_measured": {"volume": -0.49, "a": -0.051}, "volume_above_measured_percent": -2.4, "magnetic_order": "ferromagnetic"}, {"method": "r²SCAN", "program": "ABINIT 10.8.3", "values": {"volume": 19.98, "a": 6.213}, "minus_measured": {"volume": -0.49, "a": -0.05}, "volume_above_measured_percent": -2.4, "magnetic_order": "ferromagnetic"}, {"method": "r²SCAN+D3", "program": "our DFT code", "caution": "Some of these results are doubtful; see the notes after them.", "values": {"volume": 19.64, "a": 6.177}, "minus_measured": {"volume": -0.83, "a": -0.086}, "volume_above_measured_percent": -4.1, "magnetic_order": "ferromagnetic", "vCPU_hours": 0.48, "longest_run": "Our DFT code, r²SCAN+D3 single point with band energies (3 atoms, 16×16×16 k-mesh, bands at 132 k-points, spin-polarised): 25 s on 4 vCPUs (Intel Xeon)", "notes_on_the_results": {"notes": ["D3's coefficients change steeply with this crystal's size, which may have given it a false cell, energy, modulus or magnetic order."]}}, {"method": "r²SCAN+D4", "program": "our DFT code", "values": {"volume": 19.74, "a": 6.188}, "minus_measured": {"volume": -0.73, "a": -0.075}, "volume_above_measured_percent": -3.6, "magnetic_order": "ferromagnetic", "vCPU_hours": 0.54, "longest_run": "Our DFT code, r²SCAN+D4 single point (12 atoms, 1,024 k-points, spin-polarised): 32 s on 16 vCPUs (Intel Xeon)"}, {"method": "r²SCAN+rVV10", "program": "our DFT code", "values": {"volume": 19.67, "a": 6.18}, "minus_measured": {"volume": -0.8, "a": -0.083}, "volume_above_measured_percent": -3.9, "magnetic_order": "ferromagnetic", "vCPU_hours": 0.56, "longest_run": "Our DFT code, r²SCAN+rVV10 single point (12 atoms, 1,024 k-points, spin-polarised): 28 s on 16 vCPUs (Intel Xeon)"}, {"method": "SCAN", "program": "VASP 6.6.1", "values": {"volume": 19.56, "a": 6.169}, "minus_measured": {"volume": -0.91, "a": -0.094}, "volume_above_measured_percent": -4.4, "magnetic_order": "ferromagnetic"}], "hybrid functionals": [{"method": "B3LYP", "program": "our DFT code", "values": {"volume": 21.27, "a": 6.343}, "minus_measured": {"volume": 0.8, "a": 0.08}, "volume_above_measured_percent": 3.9, "magnetic_order": "ferromagnetic, undecided", "vCPU_hours": 23, "longest_run": "Our DFT code, B3LYP relaxation (12 atoms, 128 k-points, spin-polarised, 5 steps): 24 min on 32 vCPUs (Intel Xeon)"}, {"method": "HSE06", "program": "our DFT code", "values": {"volume": 20.38, "a": 6.254}, "minus_measured": {"volume": -0.09, "a": -0.009}, "volume_above_measured_percent": -0.4, "magnetic_order": "ferromagnetic, undecided", "vCPU_hours": 12, "longest_run": "Our DFT code, HSE06 relaxation (12 atoms, 128 k-points, spin-polarised, 4 steps): 11 min on 32 vCPUs (Intel Xeon)"}, {"method": "HSE06+D3", "program": "our DFT code", "caution": "Some of these results are doubtful; see the notes after them.", "values": {"volume": 19.6, "a": 6.172}, "minus_measured": {"volume": -0.87, "a": -0.091}, "volume_above_measured_percent": -4.3, "magnetic_order": "ferromagnetic, undecided", "vCPU_hours": 12, "longest_run": "Our DFT code, HSE06+D3 relaxation (12 atoms, 128 k-points, spin-polarised, 4 steps): 11 min on 32 vCPUs (AMD EPYC)", "notes_on_the_results": {"notes": ["D3's coefficients change steeply with this crystal's size, which may have given it a false cell, energy, modulus or magnetic order."]}}, {"method": "HSEsol", "program": "our DFT code", "values": {"volume": 19.83, "a": 6.197}, "minus_measured": {"volume": -0.64, "a": -0.066}, "volume_above_measured_percent": -3.1, "magnetic_order": "ferromagnetic, undecided", "vCPU_hours": 16, "longest_run": "Our DFT code, HSEsol relaxation (12 atoms, 128 k-points, spin-polarised, 4 steps): 17 min on 32 vCPUs (Intel Xeon)"}, {"method": "PBE0", "program": "our DFT code", "values": {"volume": 20.39, "a": 6.255}, "minus_measured": {"volume": -0.08, "a": -0.008}, "volume_above_measured_percent": -0.4, "magnetic_order": "ferromagnetic, undecided", "vCPU_hours": 21, "longest_run": "Our DFT code, PBE0 relaxation (12 atoms, 128 k-points, spin-polarised, 4 steps): 22 min on 32 vCPUs (AMD EPYC)"}, {"method": "r²SCAN0", "program": "our DFT code", "values": {"volume": 20.22, "a": 6.237}, "minus_measured": {"volume": -0.25, "a": -0.026}, "volume_above_measured_percent": -1.2, "magnetic_order": "ferromagnetic, undecided", "vCPU_hours": 25, "longest_run": "Our DFT code, r²SCAN0 relaxation (12 atoms, 128 k-points, spin-polarised, 4 steps): 20 min on 32 vCPUs (Intel Xeon)"}, {"method": "r²SCANh", "program": "our DFT code", "values": {"volume": 20.14, "a": 6.229}, "minus_measured": {"volume": -0.33, "a": -0.034}, "volume_above_measured_percent": -1.6, "magnetic_order": "ferromagnetic, undecided", "vCPU_hours": 12, "longest_run": "Our DFT code, r²SCANh relaxation (12 atoms, 128 k-points, spin-polarised, 4 steps): 13 min on 32 vCPUs (Intel Xeon)"}]}, "without_a_value": [{"methods": ["PBE+U in our DFT code"], "why": "Our set-up doesn't run it: PBE+U's Hubbard U and elements' energies were fitted to oxides, and don't hold in an alloy."}, {"methods": ["revTPSS in VASP"], "why": "Our set-up doesn't run it."}, {"methods": ["r²SCAN-L in VASP"], "why": "Our set-up doesn't run it."}, {"methods": ["OFR2 in VASP"], "why": "It gave no result. The electrons did not reach self-consistency."}]}